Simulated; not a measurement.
{"formula": "URu2Si2", "space_group": "I4/mmm", "property": "cell", "units": {"volume": "Å³ per atom", "a": "Å", "c": "Å"}, "notes": ["The measured volume is a single paper's, mostly at room temperature, and other papers' can differ from it by 1 or 2%.", "A calculated cell leaves out zero-point and thermal expansion, unless its method names them.", "The starting structure is a measured one from the Crystallography Open Database, with 5 atoms in the primitive cell.", "Each ground state has the lowest of a few collinear magnetic orders, which needn't be the real crystal's.", "A method without structure_from relaxed the crystal itself. Its time sums all of its runs on this crystal, with any search of magnetic orders. A method with structure_from starts from that ground state, whose runs its time leaves out, and so does one with relaxed_again_from, which then relaxes the crystal by its own method. Runs on elements and free atoms, which many crystals share, are mostly left out too. Machines differ, so like runs' times can differ severalfold. K-points are counted before symmetry."], "measured": [{"quantity": "volume", "value": 16.38, "conditions": "at an unlisted temperature", "source": "Burlet et al., Journal of Magnetism and Magnetic Materials 108, 202, 1992; COD 1539916"}, {"quantity": "a", "value": 4.13, "conditions": "at an unlisted temperature", "source": "Burlet et al., Journal of Magnetism and Magnetic Materials 108, 202, 1992; COD 1539916"}, {"quantity": "c", "value": 9.6, "conditions": "at an unlisted temperature", "source": "Burlet et al., Journal of Magnetism and Magnetic Materials 108, 202, 1992; COD 1539916"}], "calculated": {"the local density approximation": [{"method": "LDA", "program": "our DFT code", "values": {"volume": 15.6, "a": 4.072, "c": 9.406}, "minus_measured": {"volume": -0.78, "a": -0.058, "c": -0.194}, "volume_above_measured_percent": -4.7, "magnetic_order": "antiferromagnetic", "vCPU_hours": 0.78, "longest_run": "Our DFT code, LDA single point (10 atoms, 576 k-points, spin-polarised): 84 s on 4 vCPUs (Intel Xeon)"}], "GGAs": [{"method": "BLYP", "program": "our DFT code", "values": {"volume": 17.38, "a": 4.233, "c": 9.699}, "minus_measured": {"volume": 1.0, "a": 0.103, "c": 0.099}, "volume_above_measured_percent": 6.1, "magnetic_order": "antiferromagnetic", "vCPU_hours": 0.85, "longest_run": "Our DFT code, BLYP single point (10 atoms, 256 k-points, spin-polarised, light settings): 47 s on 4 vCPUs (Intel Xeon)"}, {"method": "PBE", "program": "our DFT code", "values": {"volume": 16.49, "a": 4.151, "c": 9.569}, "minus_measured": {"volume": 0.11, "a": 0.021, "c": -0.031}, "volume_above_measured_percent": 0.7, "magnetic_order": "antiferromagnetic", "vCPU_hours": 0.54, "longest_run": "Our DFT code, PBE relaxation (5 atoms, 512 k-points, spin-polarised, 6 steps): 39 s on 4 vCPUs (AMD EPYC)"}, {"method": "PBEsol", "program": "our DFT code", "values": {"volume": 15.93, "a": 4.101, "c": 9.474}, "minus_measured": {"volume": -0.45, "a": -0.029, "c": -0.126}, "volume_above_measured_percent": -2.7, "magnetic_order": "antiferromagnetic", "vCPU_hours": 0.92, "longest_run": "Our DFT code, PBEsol single point (10 atoms, 576 k-points, spin-polarised): 95 s on 4 vCPUs (Intel Xeon)"}, {"method": "revPBE", "program": "our DFT code", "values": {"volume": 16.7, "a": 4.169, "c": 9.61}, "minus_measured": {"volume": 0.32, "a": 0.039, "c": 0.01}, "volume_above_measured_percent": 2.0, "magnetic_order": "antiferromagnetic", "vCPU_hours": 0.79, "longest_run": "Our DFT code, revPBE relaxation (5 atoms, 512 k-points, spin-polarised, 6 steps): 55 s on 4 vCPUs (Intel Xeon)"}, {"method": "RPBE", "program": "our DFT code", "values": {"volume": 16.79, "a": 4.176, "c": 9.626}, "minus_measured": {"volume": 0.41, "a": 0.046, "c": 0.026}, "volume_above_measured_percent": 2.5, "magnetic_order": "antiferromagnetic", "vCPU_hours": 0.67, "longest_run": "Our DFT code, RPBE relaxation (5 atoms, 512 k-points, spin-polarised, 8 steps): 69 s on 4 vCPUs (Intel Xeon)"}], "GGAs with dispersion forces": [{"method": "BEEF-vdW", "program": "VASP 6.6.1", "values": {"volume": 16.71, "a": 4.174, "c": 9.592}, "minus_measured": {"volume": 0.33, "a": 0.044, "c": -0.008}, "volume_above_measured_percent": 2.0, "magnetic_order": "antiferromagnetic, undecided"}, {"method": "optB86b-vdW", "program": "VASP 6.6.1", "values": {"volume": 16.26, "a": 4.134, "c": 9.514}, "minus_measured": {"volume": -0.12, "a": 0.004, "c": -0.086}, "volume_above_measured_percent": -0.7, "magnetic_order": "antiferromagnetic"}, {"method": "optB88-vdW", "program": "VASP 6.6.1", "values": {"volume": 16.59, "a": 4.167, "c": 9.558}, "minus_measured": {"volume": 0.21, "a": 0.037, "c": -0.042}, "volume_above_measured_percent": 1.3, "magnetic_order": "antiferromagnetic"}, {"method": "PBE+D3", "program": "our DFT code", "values": {"volume": 15.99, "a": 4.109, "c": 9.469}, "minus_measured": {"volume": -0.39, "a": -0.021, "c": -0.131}, "volume_above_measured_percent": -2.4, "magnetic_order": "antiferromagnetic", "vCPU_hours": 0.55, "longest_run": "Our DFT code, PBE+D3 single point (10 atoms, 576 k-points, spin-polarised): 63 s on 4 vCPUs (AMD EPYC)"}, {"method": "rev-vdW-DF2", "program": "VASP 6.6.1", "values": {"volume": 16.28, "a": 4.136, "c": 9.516}, "minus_measured": {"volume": -0.1, "a": 0.006, "c": -0.084}, "volume_above_measured_percent": -0.6, "magnetic_order": "antiferromagnetic"}, {"method": "revPBE+D3", "program": "our DFT code", "values": {"volume": 15.75, "a": 4.088, "c": 9.425}, "minus_measured": {"volume": -0.63, "a": -0.042, "c": -0.175}, "volume_above_measured_percent": -3.8, "magnetic_order": "antiferromagnetic", "vCPU_hours": 0.58, "longest_run": "Our DFT code, revPBE+D3 single point (10 atoms, 576 k-points, spin-polarised): 64 s on 4 vCPUs (AMD EPYC)"}, {"method": "rVV10", "program": "VASP 6.6.1", "values": {"volume": 16.89, "a": 4.188, "c": 9.626}, "minus_measured": {"volume": 0.51, "a": 0.058, "c": 0.026}, "volume_above_measured_percent": 3.1, "magnetic_order": "antiferromagnetic"}, {"method": "vdW-DF2", "program": "VASP 6.6.1", "values": {"volume": 17.9, "a": 4.277, "c": 9.785}, "minus_measured": {"volume": 1.52, "a": 0.147, "c": 0.185}, "volume_above_measured_percent": 9.3, "magnetic_order": "ferromagnetic, undecided"}], "meta-GGAs": [{"method": "LAK", "program": "VASP 6.6.1", "values": {"volume": 17.02, "a": 4.206, "c": 9.622}, "minus_measured": {"volume": 0.64, "a": 0.076, "c": 0.022}, "volume_above_measured_percent": 3.9, "magnetic_order": "antiferromagnetic, undecided"}, {"method": "MS2", "program": "VASP 6.6.1", "notes": ["In our tests on magnetic metals, MS2's runs in VASP on one structure settled in states up to 0.17 eV per atom apart."], "values": {"volume": 16.08, "a": 4.124, "c": 9.458}, "minus_measured": {"volume": -0.3, "a": -0.006, "c": -0.142}, "volume_above_measured_percent": -1.8, "magnetic_order": "antiferromagnetic"}, {"method": "revTPSS", "program": "VASP 6.6.1", "values": {"volume": 16.02, "a": 4.11, "c": 9.485}, "minus_measured": {"volume": -0.36, "a": -0.02, "c": -0.115}, "volume_above_measured_percent": -2.2, "magnetic_order": "antiferromagnetic"}, {"method": "r²SCAN", "program": "our DFT code", "values": {"volume": 16.57, "a": 4.165, "c": 9.554}, "minus_measured": {"volume": 0.19, "a": 0.035, "c": -0.046}, "volume_above_measured_percent": 1.2, "magnetic_order": "ferromagnetic, undecided", "vCPU_hours": 1.7, "longest_run": "Our DFT code, r²SCAN relaxation (20 atoms, 120 k-points, spin-polarised, 4 steps): 85 s on 16 vCPUs (AMD EPYC)"}, {"method": "r²SCAN+D3", "program": "our DFT code", "values": {"volume": 16.33, "a": 4.146, "c": 9.499}, "minus_measured": {"volume": -0.05, "a": 0.016, "c": -0.101}, "volume_above_measured_percent": -0.3, "magnetic_order": "ferromagnetic, undecided", "vCPU_hours": 1.7, "longest_run": "Our DFT code, r²SCAN+D3 relaxation (20 atoms, 120 k-points, spin-polarised, 5 steps): 76 s on 16 vCPUs (AMD EPYC)"}, {"method": "r²SCAN+D4", "program": "our DFT code", "values": {"volume": 16.42, "a": 4.153, "c": 9.521}, "minus_measured": {"volume": 0.04, "a": 0.023, "c": -0.079}, "volume_above_measured_percent": 0.3, "magnetic_order": "ferromagnetic, undecided", "vCPU_hours": 1.9, "longest_run": "Our DFT code, r²SCAN+D4 relaxation (20 atoms, 120 k-points, spin-polarised, 5 steps): 1.9 min on 16 vCPUs (Intel Xeon)"}, {"method": "r²SCAN+rVV10", "program": "our DFT code", "values": {"volume": 16.42, "a": 4.153, "c": 9.52}, "minus_measured": {"volume": 0.04, "a": 0.023, "c": -0.08}, "volume_above_measured_percent": 0.3, "magnetic_order": "ferromagnetic, undecided", "vCPU_hours": 2.6, "longest_run": "Our DFT code, r²SCAN+rVV10 relaxation (20 atoms, 120 k-points, spin-polarised, 5 steps): 1.9 min on 16 vCPUs (AMD EPYC)"}, {"method": "SCAN", "program": "VASP 6.6.1", "notes": ["In our first four compounds of uranium, SCAN in VASP lay unusually far from r²SCAN, by 0.6 to 0.9 eV per U and 3 to 5% in volume. We haven't checked whether that comes from the functional or from its PAW file, which was made for PBE."], "values": {"volume": 16.3, "a": 4.149, "c": 9.471}, "minus_measured": {"volume": -0.08, "a": 0.019, "c": -0.129}, "volume_above_measured_percent": -0.5, "magnetic_order": "ferromagnetic"}], "hybrid functionals": [{"method": "B3LYP", "program": "our DFT code", "values": {"volume": 17.19, "a": 4.221, "c": 9.653}, "minus_measured": {"volume": 0.81, "a": 0.091, "c": 0.053}, "volume_above_measured_percent": 5.0, "magnetic_order": "ferromagnetic, undecided", "vCPU_hours": 42, "longest_run": "Our DFT code, B3LYP relaxation (20 atoms, 64 k-points, spin-polarised, 6 steps): 39 min on 32 vCPUs (Intel Xeon)"}, {"method": "HSE06", "program": "our DFT code", "values": {"volume": 16.44, "a": 4.156, "c": 9.517}, "minus_measured": {"volume": 0.06, "a": 0.026, "c": -0.083}, "volume_above_measured_percent": 0.4, "magnetic_order": "ferromagnetic, undecided", "vCPU_hours": 22, "longest_run": "Our DFT code, HSE06 relaxation (20 atoms, 64 k-points, spin-polarised, 6 steps): 23 min on 32 vCPUs (AMD EPYC)"}, {"method": "HSE06+D3", "program": "our DFT code", "values": {"volume": 15.78, "a": 4.104, "c": 9.369}, "minus_measured": {"volume": -0.6, "a": -0.026, "c": -0.231}, "volume_above_measured_percent": -3.6, "magnetic_order": "ferromagnetic, undecided", "vCPU_hours": 30, "longest_run": "Our DFT code, HSE06+D3 relaxation (20 atoms, 64 k-points, spin-polarised, 6 steps): 31 min on 32 vCPUs (Intel Xeon)"}, {"method": "HSEsol", "program": "our DFT code", "values": {"volume": 16.1, "a": 4.128, "c": 9.45}, "minus_measured": {"volume": -0.28, "a": -0.002, "c": -0.15}, "volume_above_measured_percent": -1.7, "magnetic_order": "ferromagnetic, undecided", "vCPU_hours": 36, "longest_run": "Our DFT code, HSEsol relaxation (20 atoms, 64 k-points, spin-polarised, 6 steps): 37 min on 32 vCPUs (AMD EPYC)"}, {"method": "PBE0", "program": "our DFT code", "values": {"volume": 16.46, "a": 4.157, "c": 9.526}, "minus_measured": {"volume": 0.08, "a": 0.027, "c": -0.074}, "volume_above_measured_percent": 0.5, "magnetic_order": "ferromagnetic, undecided", "vCPU_hours": 62, "longest_run": "Our DFT code, PBE0 relaxation (20 atoms, 64 k-points, spin-polarised, 5 steps): 63 min on 32 vCPUs (Intel Xeon)"}, {"method": "r²SCAN0", "program": "our DFT code", "values": {"volume": 16.48, "a": 4.159, "c": 9.528}, "minus_measured": {"volume": 0.1, "a": 0.029, "c": -0.072}, "volume_above_measured_percent": 0.6, "magnetic_order": "ferromagnetic, undecided", "vCPU_hours": 52, "longest_run": "Our DFT code, r²SCAN0 relaxation (20 atoms, 64 k-points, spin-polarised, 6 steps): 50 min on 32 vCPUs (Intel Xeon)"}, {"method": "r²SCANh", "program": "our DFT code", "values": {"volume": 16.55, "a": 4.164, "c": 9.543}, "minus_measured": {"volume": 0.17, "a": 0.034, "c": -0.057}, "volume_above_measured_percent": 1.1, "magnetic_order": "ferromagnetic, undecided", "vCPU_hours": 34, "longest_run": "Our DFT code, r²SCANh relaxation (20 atoms, 64 k-points, spin-polarised, 6 steps): 42 min on 32 vCPUs (AMD EPYC)"}]}, "without_a_value": [{"methods": ["AM05 in VASP", "vdW-DF-cx in VASP", "vdW-DF3-opt2 in VASP", "OFR2 in VASP"], "why": "It gave no result. The electrons settled in another state when the bands were calculated."}, {"methods": ["r²SCAN-L in VASP"], "why": "It gave no result. The electrons did not reach self-consistency."}]}